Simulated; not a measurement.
{"formula": "LaRu4P12", "space_group": "Im-3", "property": "Sommerfeld coefficient", "units": {"Sommerfeld coefficient": "mJ/(mol K²)"}, "notes": ["A measured coefficient includes the enhancement of the electrons' mass by phonons and by spin fluctuations.", "A value from a ground state's bands leaves out spin–orbit coupling.", "Where a quantity has two measured values, the differences are from the first that is of the same thing as the calculation.", "The starting structure is a calculated one from the Materials Project, with 17 atoms in the primitive cell.", "A method without structure_from relaxed the crystal itself. Its time sums all of its runs on this crystal, with any search of magnetic orders. A method with structure_from starts from that ground state, whose runs its time leaves out, and so does one with relaxed_again_from, which then relaxes the crystal by its own method. Runs on elements and free atoms, which many crystals share, are mostly left out too. Machines differ, so like runs' times can differ severalfold. K-points are counted before symmetry."], "measured": [{"quantity": "Sommerfeld coefficient", "value": 29, "conditions": "from 2.8 to 6 K, by thermal-relaxation calorimetry, on a polycrystal", "source": "Matsuhira et al., Journal of the Physical Society of Japan, 2009"}, {"quantity": "Sommerfeld coefficient", "value": 44.4, "conditions": "from the heat capacity", "source": "Saha et al., arXiv:cond-mat/0504602, 2005"}], "calculated": {"the local density approximation": [{"method": "LDA's bands alone, averaged over about 0.1 eV", "program": "our DFT code", "values": {"Sommerfeld coefficient": 11.2}, "minus_measured": {"Sommerfeld coefficient": -17.8}, "magnetic_order": "none", "vCPU_hours": 0.083, "longest_run": "Our DFT code, LDA single point (17 atoms, 32 k-points, spin-polarised): 14 s on 4 vCPUs (Intel Xeon)"}], "GGAs": [{"method": "AM05's bands alone, averaged over about 0.1 eV", "program": "VASP 6.6.1", "values": {"Sommerfeld coefficient": 10.8}, "minus_measured": {"Sommerfeld coefficient": -18.2}, "magnetic_order": "none"}, {"method": "BLYP's bands alone, averaged over about 0.1 eV", "program": "our DFT code", "values": {"Sommerfeld coefficient": 12.2}, "minus_measured": {"Sommerfeld coefficient": -16.8}, "magnetic_order": "none", "vCPU_hours": 0.098, "longest_run": "Our DFT code, BLYP single point (17 atoms, 7×7×7 k-mesh): 17 s on 4 vCPUs (Intel Xeon)"}, {"method": "PBE's bands alone, averaged over about 0.1 eV", "program": "our DFT code", "values": {"Sommerfeld coefficient": 11.4}, "minus_measured": {"Sommerfeld coefficient": -17.6}, "magnetic_order": "none", "vCPU_hours": 0.096, "longest_run": "Our DFT code, PBE single point (17 atoms, 7×7×7 k-mesh): 16 s on 4 vCPUs (Intel Xeon)"}, {"method": "PBEsol's bands alone, averaged over about 0.1 eV", "program": "our DFT code", "values": {"Sommerfeld coefficient": 11.2}, "minus_measured": {"Sommerfeld coefficient": -17.8}, "magnetic_order": "none", "vCPU_hours": 0.074, "longest_run": "Our DFT code, PBEsol single point (17 atoms, 7×7×7 k-mesh): 12 s on 4 vCPUs (Intel Xeon)"}, {"method": "revPBE's bands alone, averaged over about 0.1 eV", "program": "our DFT code", "values": {"Sommerfeld coefficient": 11.4}, "minus_measured": {"Sommerfeld coefficient": -17.6}, "magnetic_order": "none", "vCPU_hours": 0.12, "longest_run": "Our DFT code, revPBE single point (17 atoms, 32 k-points, spin-polarised): 14 s on 4 vCPUs (Intel Xeon)"}, {"method": "RPBE's bands alone, averaged over about 0.1 eV", "program": "our DFT code", "values": {"Sommerfeld coefficient": 11.5}, "minus_measured": {"Sommerfeld coefficient": -17.5}, "magnetic_order": "none", "vCPU_hours": 0.08, "longest_run": "Our DFT code, RPBE single point with band energies (17 atoms, 6×6×6 k-mesh, bands at 57 k-points): 16 s on 4 vCPUs (Intel Xeon)"}], "GGAs with dispersion forces": [{"method": "BEEF-vdW's bands alone, averaged over about 0.1 eV", "program": "VASP 6.6.1", "values": {"Sommerfeld coefficient": 11.1}, "minus_measured": {"Sommerfeld coefficient": -17.9}, "magnetic_order": "none"}, {"method": "optB86b-vdW's bands alone, averaged over about 0.1 eV", "program": "VASP 6.6.1", "values": {"Sommerfeld coefficient": 11.3}, "minus_measured": {"Sommerfeld coefficient": -17.7}, "magnetic_order": "none"}, {"method": "optB88-vdW's bands alone, averaged over about 0.1 eV", "program": "VASP 6.6.1", "values": {"Sommerfeld coefficient": 11.6}, "minus_measured": {"Sommerfeld coefficient": -17.4}, "magnetic_order": "none"}, {"method": "PBE+D3's bands alone, averaged over about 0.1 eV", "program": "our DFT code", "values": {"Sommerfeld coefficient": 11.0}, "minus_measured": {"Sommerfeld coefficient": -18.0}, "magnetic_order": "none", "vCPU_hours": 0.077, "longest_run": "Our DFT code, PBE+D3 single point with band energies (17 atoms, 6×6×6 k-mesh, bands at 57 k-points): 11 s on 4 vCPUs (AMD EPYC)"}, {"method": "rev-vdW-DF2's bands alone, averaged over about 0.1 eV", "program": "VASP 6.6.1", "values": {"Sommerfeld coefficient": 11.3}, "minus_measured": {"Sommerfeld coefficient": -17.7}, "magnetic_order": "none"}, {"method": "revPBE+D3's bands alone, averaged over about 0.1 eV", "program": "our DFT code", "values": {"Sommerfeld coefficient": 10.6}, "minus_measured": {"Sommerfeld coefficient": -18.4}, "magnetic_order": "none", "vCPU_hours": 0.089, "longest_run": "Our DFT code, revPBE+D3 single point (17 atoms, 7×7×7 k-mesh): 16 s on 4 vCPUs (Intel Xeon)"}, {"method": "rVV10's bands alone, averaged over about 0.1 eV", "program": "VASP 6.6.1", "values": {"Sommerfeld coefficient": 11.5}, "minus_measured": {"Sommerfeld coefficient": -17.5}, "magnetic_order": "none"}, {"method": "vdW-DF-cx's bands alone, averaged over about 0.1 eV", "program": "VASP 6.6.1", "values": {"Sommerfeld coefficient": 11.1}, "minus_measured": {"Sommerfeld coefficient": -17.9}, "magnetic_order": "none"}, {"method": "vdW-DF2's bands alone, averaged over about 0.1 eV", "program": "VASP 6.6.1", "values": {"Sommerfeld coefficient": 12.3}, "minus_measured": {"Sommerfeld coefficient": -16.7}, "magnetic_order": "none"}, {"method": "vdW-DF3-opt2's bands alone, averaged over about 0.1 eV", "program": "VASP 6.6.1", "values": {"Sommerfeld coefficient": 11.3}, "minus_measured": {"Sommerfeld coefficient": -17.7}, "magnetic_order": "none"}], "meta-GGAs": [{"method": "LAK's bands alone, averaged over about 0.1 eV", "program": "VASP 6.6.1", "values": {"Sommerfeld coefficient": 9.71}, "minus_measured": {"Sommerfeld coefficient": -19.29}, "magnetic_order": "none"}, {"method": "MS2's bands alone, averaged over about 0.1 eV", "program": "VASP 6.6.1", "values": {"Sommerfeld coefficient": 10.1}, "minus_measured": {"Sommerfeld coefficient": -18.9}, "magnetic_order": "none"}, {"method": "revTPSS's bands alone, averaged over about 0.1 eV", "program": "VASP 6.6.1", "values": {"Sommerfeld coefficient": 10.7}, "minus_measured": {"Sommerfeld coefficient": -18.3}, "magnetic_order": "none"}, {"method": "r²SCAN's bands alone, averaged over about 0.1 eV", "program": "our DFT code", "values": {"Sommerfeld coefficient": 10.6}, "minus_measured": {"Sommerfeld coefficient": -18.4}, "magnetic_order": "none", "vCPU_hours": 0.12, "longest_run": "Our DFT code, r²SCAN single point with band energies (17 atoms, 6×6×6 k-mesh, bands at 57 k-points): 11 s on 16 vCPUs (AMD EPYC)"}, {"method": "r²SCAN's bands alone, averaged over about 0.1 eV", "program": "VASP 6.6.1", "values": {"Sommerfeld coefficient": 10.4}, "minus_measured": {"Sommerfeld coefficient": -18.6}, "magnetic_order": "none"}, {"method": "r²SCAN+D3's bands alone, averaged over about 0.1 eV", "program": "our DFT code", "values": {"Sommerfeld coefficient": 10.4}, "minus_measured": {"Sommerfeld coefficient": -18.6}, "magnetic_order": "none", "vCPU_hours": 0.1, "longest_run": "Our DFT code, r²SCAN+D3 single point (17 atoms, 32 k-points, spin-polarised): 16 s on 4 vCPUs (Intel Xeon)"}, {"method": "r²SCAN+D4's bands alone, averaged over about 0.1 eV", "program": "our DFT code", "values": {"Sommerfeld coefficient": 10.5}, "minus_measured": {"Sommerfeld coefficient": -18.5}, "magnetic_order": "none", "vCPU_hours": 0.13, "longest_run": "Our DFT code, r²SCAN+D4 single point (17 atoms, 32 k-points, spin-polarised): 16 s on 4 vCPUs (Intel Xeon)"}, {"method": "r²SCAN+rVV10's bands alone, averaged over about 0.1 eV", "program": "our DFT code", "values": {"Sommerfeld coefficient": 10.6}, "minus_measured": {"Sommerfeld coefficient": -18.4}, "magnetic_order": "none", "vCPU_hours": 0.098, "longest_run": "Our DFT code, r²SCAN+rVV10 single point (17 atoms, 5×5×5 k-mesh, spin-polarised, light settings): 9 s on 4 vCPUs (AMD EPYC)"}, {"method": "SCAN's bands alone, averaged over about 0.1 eV", "program": "VASP 6.6.1", "values": {"Sommerfeld coefficient": 10.3}, "minus_measured": {"Sommerfeld coefficient": -18.7}, "magnetic_order": "none"}]}, "without_a_value": [{"methods": ["OFR2 in VASP"], "why": "Our set-up doesn't run it."}]}